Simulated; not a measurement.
{"formula": "PbBiO2Cl", "space_group": "Cmcm", "property": "cell", "units": {"volume": "Å³ per atom", "a": "Å", "b": "Å", "c": "Å"}, "notes": ["The measured volume is a single paper's, mostly at room temperature, and other papers' can differ from it by 1 or 2%.", "A calculated cell leaves out zero-point and thermal expansion, unless its method names them.", "The starting structure is a measured one from the Crystallography Open Database, with 10 atoms in the primitive cell.", "A method without structure_from relaxed the crystal itself. Its time sums all of its runs on this crystal, with any search of magnetic orders. A method with structure_from starts from that ground state, whose runs its time leaves out, and so does one with relaxed_again_from, which then relaxes the crystal by its own method. Runs on elements and free atoms, which many crystals share, are mostly left out too. Machines differ, so like runs' times can differ severalfold. K-points are counted before symmetry."], "measured": [{"quantity": "volume", "value": 19.49, "conditions": "at an unlisted temperature", "source": "Arkiv for Mineralogi och Geologi 2, 565, 1960; COD 9012425"}, {"quantity": "a", "value": 5.627, "conditions": "at an unlisted temperature", "source": "Arkiv for Mineralogi och Geologi 2, 565, 1960; COD 9012425"}, {"quantity": "b", "value": 12.425, "conditions": "at an unlisted temperature", "source": "Arkiv for Mineralogi och Geologi 2, 565, 1960; COD 9012425"}, {"quantity": "c", "value": 5.575, "conditions": "at an unlisted temperature", "source": "Arkiv for Mineralogi och Geologi 2, 565, 1960; COD 9012425"}], "calculated": {"the local density approximation": [{"method": "LDA", "program": "our DFT code", "values": {"volume": 18.4, "a": 5.548, "b": 12.04, "c": 5.508}, "minus_measured": {"volume": -1.09, "a": -0.079, "b": -0.385, "c": -0.067}, "volume_above_measured_percent": -5.6, "vCPU_hours": 0.039, "longest_run": "Our DFT code, LDA relaxation (10 atoms, 48 k-points, 7 steps): 7 s on 4 vCPUs (AMD EPYC)"}], "GGAs": [{"method": "AM05", "program": "VASP 6.6.1", "values": {"volume": 19.63, "a": 5.641, "b": 12.454, "c": 5.587}, "minus_measured": {"volume": 0.14, "a": 0.014, "b": 0.029, "c": 0.012}, "volume_above_measured_percent": 0.7}, {"method": "BLYP", "program": "our DFT code", "values": {"volume": 22.0, "a": 5.809, "b": 13.203, "c": 5.738}, "minus_measured": {"volume": 2.51, "a": 0.182, "b": 0.778, "c": 0.163}, "volume_above_measured_percent": 12.9, "vCPU_hours": 0.063, "longest_run": "Our DFT code, BLYP relaxation (10 atoms, 48 k-points, 7 steps): 8 s on 4 vCPUs (AMD EPYC)"}, {"method": "PBE", "program": "VASP 6.6.1", "values": {"volume": 20.59, "a": 5.718, "b": 12.726, "c": 5.658}, "minus_measured": {"volume": 1.1, "a": 0.091, "b": 0.301, "c": 0.083}, "volume_above_measured_percent": 5.6}, {"method": "PBE", "program": "our DFT code", "values": {"volume": 20.55, "a": 5.716, "b": 12.719, "c": 5.655}, "minus_measured": {"volume": 1.06, "a": 0.089, "b": 0.294, "c": 0.08}, "volume_above_measured_percent": 5.5, "vCPU_hours": 0.042, "longest_run": "Our DFT code, PBE relaxation (10 atoms, 48 k-points, 7 steps): 7 s on 4 vCPUs (AMD EPYC)"}, {"method": "PBEsol", "program": "our DFT code", "values": {"volume": 19.16, "a": 5.614, "b": 12.264, "c": 5.567}, "minus_measured": {"volume": -0.33, "a": -0.013, "b": -0.161, "c": -0.008}, "volume_above_measured_percent": -1.7, "vCPU_hours": 0.038, "longest_run": "Our DFT code, PBEsol relaxation (10 atoms, 48 k-points, 7 steps): 7 s on 4 vCPUs (AMD EPYC)"}, {"method": "PBEsol", "program": "VASP 6.6.1", "values": {"volume": 19.19, "a": 5.616, "b": 12.268, "c": 5.571}, "minus_measured": {"volume": -0.3, "a": -0.011, "b": -0.157, "c": -0.004}, "volume_above_measured_percent": -1.5}, {"method": "revPBE", "program": "our DFT code", "values": {"volume": 21.5, "a": 5.777, "b": 13.047, "c": 5.704}, "minus_measured": {"volume": 2.01, "a": 0.15, "b": 0.622, "c": 0.129}, "volume_above_measured_percent": 10.3, "vCPU_hours": 0.063, "longest_run": "Our DFT code, revPBE relaxation (10 atoms, 48 k-points, 7 steps): 8 s on 4 vCPUs (AMD EPYC)"}, {"method": "RPBE", "program": "our DFT code", "values": {"volume": 21.88, "a": 5.802, "b": 13.178, "c": 5.724}, "minus_measured": {"volume": 2.39, "a": 0.175, "b": 0.753, "c": 0.149}, "volume_above_measured_percent": 12.3, "vCPU_hours": 0.073, "longest_run": "Our DFT code, RPBE relaxation (10 atoms, 200 k-points, 2 steps): 10 s on 16 vCPUs (Intel Xeon)"}], "GGAs with dispersion forces": [{"method": "BEEF-vdW", "program": "VASP 6.6.1", "values": {"volume": 20.99, "a": 5.753, "b": 12.824, "c": 5.69}, "minus_measured": {"volume": 1.5, "a": 0.126, "b": 0.399, "c": 0.115}, "volume_above_measured_percent": 7.7}, {"method": "optB86b-vdW", "program": "VASP 6.6.1", "values": {"volume": 19.6, "a": 5.655, "b": 12.361, "c": 5.608}, "minus_measured": {"volume": 0.11, "a": 0.028, "b": -0.064, "c": 0.033}, "volume_above_measured_percent": 0.6}, {"method": "optB88-vdW", "program": "VASP 6.6.1", "values": {"volume": 19.96, "a": 5.682, "b": 12.474, "c": 5.633}, "minus_measured": {"volume": 0.47, "a": 0.055, "b": 0.049, "c": 0.058}, "volume_above_measured_percent": 2.4}, {"method": "PBE+D3", "program": "our DFT code", "values": {"volume": 19.59, "a": 5.658, "b": 12.348, "c": 5.608}, "minus_measured": {"volume": 0.1, "a": 0.031, "b": -0.077, "c": 0.033}, "volume_above_measured_percent": 0.5, "vCPU_hours": 0.038, "longest_run": "Our DFT code, PBE+D3 relaxation (10 atoms, 48 k-points, 6 steps): 6 s on 4 vCPUs (AMD EPYC)"}, {"method": "rev-vdW-DF2", "program": "VASP 6.6.1", "values": {"volume": 19.74, "a": 5.664, "b": 12.413, "c": 5.616}, "minus_measured": {"volume": 0.25, "a": 0.037, "b": -0.012, "c": 0.041}, "volume_above_measured_percent": 1.3}, {"method": "revPBE+D3", "program": "our DFT code", "values": {"volume": 19.51, "a": 5.663, "b": 12.277, "c": 5.613}, "minus_measured": {"volume": 0.02, "a": 0.036, "b": -0.148, "c": 0.038}, "volume_above_measured_percent": 0.1, "vCPU_hours": 0.033, "longest_run": "Our DFT code, revPBE+D3 relaxation (10 atoms, 48 k-points, 7 steps): 7 s on 4 vCPUs (AMD EPYC)"}, {"method": "rVV10", "program": "VASP 6.6.1", "values": {"volume": 20.25, "a": 5.714, "b": 12.501, "c": 5.669}, "minus_measured": {"volume": 0.76, "a": 0.087, "b": 0.076, "c": 0.094}, "volume_above_measured_percent": 3.9}, {"method": "vdW-DF-cx", "program": "VASP 6.6.1", "values": {"volume": 19.26, "a": 5.628, "b": 12.253, "c": 5.585}, "minus_measured": {"volume": -0.23, "a": 0.001, "b": -0.172, "c": 0.01}, "volume_above_measured_percent": -1.2}, {"method": "vdW-DF2", "program": "VASP 6.6.1", "values": {"volume": 21.9, "a": 5.829, "b": 13.02, "c": 5.771}, "minus_measured": {"volume": 2.41, "a": 0.202, "b": 0.595, "c": 0.196}, "volume_above_measured_percent": 12.4}, {"method": "vdW-DF3-opt2", "program": "VASP 6.6.1", "values": {"volume": 19.59, "a": 5.652, "b": 12.365, "c": 5.606}, "minus_measured": {"volume": 0.1, "a": 0.025, "b": -0.06, "c": 0.031}, "volume_above_measured_percent": 0.5}], "meta-GGAs": [{"method": "LAK", "program": "VASP 6.6.1", "values": {"volume": 20.82, "a": 5.727, "b": 12.84, "c": 5.662}, "minus_measured": {"volume": 1.33, "a": 0.1, "b": 0.415, "c": 0.087}, "volume_above_measured_percent": 6.8}, {"method": "MS2", "program": "VASP 6.6.1", "values": {"volume": 19.35, "a": 5.63, "b": 12.319, "c": 5.581}, "minus_measured": {"volume": -0.14, "a": 0.003, "b": -0.106, "c": 0.006}, "volume_above_measured_percent": -0.7}, {"method": "revTPSS", "program": "VASP 6.6.1", "values": {"volume": 19.54, "a": 5.651, "b": 12.349, "c": 5.601}, "minus_measured": {"volume": 0.05, "a": 0.024, "b": -0.076, "c": 0.026}, "volume_above_measured_percent": 0.3}, {"method": "r²SCAN", "program": "our DFT code", "values": {"volume": 19.74, "a": 5.649, "b": 12.501, "c": 5.592}, "minus_measured": {"volume": 0.25, "a": 0.022, "b": 0.076, "c": 0.017}, "volume_above_measured_percent": 1.3, "vCPU_hours": 0.087, "longest_run": "Our DFT code, r²SCAN relaxation (10 atoms, 200 k-points, 2 steps): 10 s on 16 vCPUs (Intel Xeon)"}, {"method": "r²SCAN", "program": "VASP 6.6.1", "values": {"volume": 19.78, "a": 5.653, "b": 12.504, "c": 5.596}, "minus_measured": {"volume": 0.29, "a": 0.026, "b": 0.079, "c": 0.021}, "volume_above_measured_percent": 1.5}, {"method": "r²SCAN", "program": "ABINIT 10.8.3", "values": {"volume": 19.79, "a": 5.653, "b": 12.513, "c": 5.595}, "minus_measured": {"volume": 0.3, "a": 0.026, "b": 0.088, "c": 0.02}, "volume_above_measured_percent": 1.5}, {"method": "r²SCAN+D3", "program": "our DFT code", "values": {"volume": 19.34, "a": 5.624, "b": 12.343, "c": 5.572}, "minus_measured": {"volume": -0.15, "a": -0.003, "b": -0.082, "c": -0.003}, "volume_above_measured_percent": -0.8, "vCPU_hours": 0.066, "longest_run": "Our DFT code, r²SCAN+D3 relaxation (10 atoms, 48 k-points, 7 steps): 8 s on 4 vCPUs (AMD EPYC)"}, {"method": "r²SCAN+D4", "program": "our DFT code", "values": {"volume": 19.45, "a": 5.631, "b": 12.384, "c": 5.577}, "minus_measured": {"volume": -0.04, "a": 0.004, "b": -0.041, "c": 0.002}, "volume_above_measured_percent": -0.2, "vCPU_hours": 0.064, "longest_run": "Our DFT code, r²SCAN+D4 relaxation (10 atoms, 48 k-points, 7 steps): 8 s on 4 vCPUs (AMD EPYC)"}, {"method": "r²SCAN+rVV10", "program": "our DFT code", "values": {"volume": 19.26, "a": 5.619, "b": 12.311, "c": 5.569}, "minus_measured": {"volume": -0.23, "a": -0.008, "b": -0.114, "c": -0.006}, "volume_above_measured_percent": -1.2, "vCPU_hours": 0.067, "longest_run": "Our DFT code, r²SCAN+rVV10 relaxation (10 atoms, 48 k-points, 7 steps): 9 s on 4 vCPUs (AMD EPYC)"}, {"method": "SCAN", "program": "VASP 6.6.1", "values": {"volume": 19.51, "a": 5.638, "b": 12.393, "c": 5.585}, "minus_measured": {"volume": 0.02, "a": 0.011, "b": -0.032, "c": 0.01}, "volume_above_measured_percent": 0.1}], "hybrid functionals": [{"method": "B3LYP", "program": "our DFT code", "values": {"volume": 21.1, "a": 5.731, "b": 13.01, "c": 5.658}, "minus_measured": {"volume": 1.61, "a": 0.104, "b": 0.585, "c": 0.083}, "volume_above_measured_percent": 8.2, "vCPU_hours": 0.33, "longest_run": "Our DFT code, B3LYP relaxation (10 atoms, 36 k-points, 6 steps): 37 s on 16 vCPUs (AMD EPYC)"}, {"method": "HSE06", "program": "our DFT code", "values": {"volume": 19.87, "a": 5.649, "b": 12.601, "c": 5.582}, "minus_measured": {"volume": 0.38, "a": 0.022, "b": 0.176, "c": 0.007}, "volume_above_measured_percent": 2.0, "vCPU_hours": 0.45, "longest_run": "Our DFT code, HSE06 relaxation (10 atoms, 36 k-points, 6 steps): 54 s on 16 vCPUs (Intel Xeon)"}, {"method": "HSE06", "program": "VASP 6.6.1", "values": {"volume": 19.84, "a": 5.647, "b": 12.587, "c": 5.583}, "minus_measured": {"volume": 0.35, "a": 0.02, "b": 0.162, "c": 0.008}, "volume_above_measured_percent": 1.8}, {"method": "HSE06+D3", "program": "our DFT code", "values": {"volume": 18.75, "a": 5.579, "b": 12.162, "c": 5.526}, "minus_measured": {"volume": -0.74, "a": -0.048, "b": -0.263, "c": -0.049}, "volume_above_measured_percent": -3.8, "vCPU_hours": 0.39, "longest_run": "Our DFT code, HSE06+D3 relaxation (10 atoms, 36 k-points, 6 steps): 54 s on 16 vCPUs (Intel Xeon)"}, {"method": "HSEsol", "program": "our DFT code", "values": {"volume": 18.92, "a": 5.579, "b": 12.28, "c": 5.523}, "minus_measured": {"volume": -0.57, "a": -0.048, "b": -0.145, "c": -0.052}, "volume_above_measured_percent": -2.9, "vCPU_hours": 0.96, "longest_run": "Our DFT code, HSEsol relaxation (10 atoms, 36 k-points, 6 steps): 1.9 min on 16 vCPUs (AMD EPYC)"}, {"method": "PBE0", "program": "our DFT code", "values": {"volume": 19.82, "a": 5.646, "b": 12.58, "c": 5.58}, "minus_measured": {"volume": 0.33, "a": 0.019, "b": 0.155, "c": 0.005}, "volume_above_measured_percent": 1.7, "vCPU_hours": 0.41, "longest_run": "Our DFT code, PBE0 relaxation (10 atoms, 36 k-points, 6 steps): 35 s on 16 vCPUs (Intel Xeon)"}, {"method": "r²SCAN0", "program": "our DFT code", "values": {"volume": 19.43, "a": 5.613, "b": 12.476, "c": 5.55}, "minus_measured": {"volume": -0.06, "a": -0.014, "b": 0.051, "c": -0.025}, "volume_above_measured_percent": -0.3, "vCPU_hours": 0.37, "longest_run": "Our DFT code, r²SCAN0 relaxation (10 atoms, 36 k-points, 6 steps): 40 s on 16 vCPUs (AMD EPYC)"}, {"method": "r²SCANh", "program": "our DFT code", "values": {"volume": 19.62, "a": 5.634, "b": 12.496, "c": 5.574}, "minus_measured": {"volume": 0.13, "a": 0.007, "b": 0.071, "c": -0.001}, "volume_above_measured_percent": 0.7, "vCPU_hours": 0.41, "longest_run": "Our DFT code, r²SCANh relaxation (10 atoms, 36 k-points, 5 steps): 35 s on 16 vCPUs (AMD EPYC)"}]}, "without_a_value": [{"methods": ["r²SCAN-L in VASP"], "why": "Our set-up doesn't run it."}, {"methods": ["OFR2 in VASP"], "why": "Our set-up doesn't run it."}]}